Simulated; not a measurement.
{"formula": "KBH4", "space_group": "P4_2/nmc", "property": "cell", "units": {"volume": "Å³ per atom", "a": "Å", "c": "Å"}, "notes": ["The measured volume is a single paper's, mostly at room temperature, and other papers' can differ from it by 1 or 2%.", "A calculated cell leaves out zero-point and thermal expansion, unless its method names them.", "The starting structure is a measured one, of the deuterated compound, from the Crystallography Open Database, with 12 atoms in the primitive cell.", "At room temperature it is cubic, with its BH₄ ions oriented at random. This is the ordered tetragonal form that it takes when cold.", "A method without structure_from relaxed the crystal itself. Its time sums all of its runs on this crystal, with any search of magnetic orders. A method with structure_from starts from that ground state, whose runs its time leaves out, and so does one with relaxed_again_from, which then relaxes the crystal by its own method. Runs on elements and free atoms, which many crystals share, are mostly left out too. Machines differ, so like runs' times can differ severalfold. K-points are counted before symmetry."], "measured": [{"quantity": "volume", "value": 12.01, "conditions": "at an unlisted temperature, of the deuterated compound", "source": "Renaudin et al., Journal of Alloys and Compounds 375, 98, 2004; COD 1533050"}, {"quantity": "a", "value": 4.684, "conditions": "at an unlisted temperature, of the deuterated compound", "source": "Renaudin et al., Journal of Alloys and Compounds 375, 98, 2004; COD 1533050"}, {"quantity": "c", "value": 6.571, "conditions": "at an unlisted temperature, of the deuterated compound", "source": "Renaudin et al., Journal of Alloys and Compounds 375, 98, 2004; COD 1533050"}], "calculated": {"learned potentials": [{"method": "MACE-MPA-0 (a learned potential that was trained on PBE), at its own relaxed structure and not DFT's", "program": "UPET 0.3.1; MACE 0.3.16; ASE 3.30", "calculation": "a look by learned potentials", "values": {"volume": 12.34}, "minus_measured": {"volume": 0.33}, "vCPU_hours": 0.52, "longest_run": "The learned potentials MACE-MPA-0, PET-MAD, PET-OMat and PET-OMATPES, relaxation in each (24 atoms): 87 s on 4 vCPUs (AMD EPYC)", "time_is_shared_with": ["PET-MAD", "PET-OMATPES", "PET-OMat"]}, {"method": "PET-MAD (a learned potential that was trained on r²SCAN), at its own relaxed structure and not DFT's", "program": "UPET 0.3.1; MACE 0.3.16; ASE 3.30", "calculation": "a look by learned potentials", "values": {"volume": 11.85}, "minus_measured": {"volume": -0.16}, "vCPU_hours": 0.52, "longest_run": "The learned potentials MACE-MPA-0, PET-MAD, PET-OMat and PET-OMATPES, relaxation in each (24 atoms): 87 s on 4 vCPUs (AMD EPYC)", "time_is_shared_with": ["PET-OMATPES", "PET-OMat", "MACE-MPA-0"]}, {"method": "PET-OMat (a learned potential that was trained on PBE), at its own relaxed structure and not DFT's", "program": "UPET 0.3.1; MACE 0.3.16; ASE 3.30", "calculation": "a look by learned potentials", "values": {"volume": 12.57}, "minus_measured": {"volume": 0.56}, "vCPU_hours": 0.52, "longest_run": "The learned potentials MACE-MPA-0, PET-MAD, PET-OMat and PET-OMATPES, relaxation in each (24 atoms): 87 s on 4 vCPUs (AMD EPYC)", "time_is_shared_with": ["PET-MAD", "PET-OMATPES", "MACE-MPA-0"]}, {"method": "PET-OMATPES (a learned potential that was trained on r²SCAN), at its own relaxed structure and not DFT's", "program": "UPET 0.3.1; MACE 0.3.16; ASE 3.30", "calculation": "a look by learned potentials", "values": {"volume": 11.95}, "minus_measured": {"volume": -0.06}, "vCPU_hours": 0.52, "longest_run": "The learned potentials MACE-MPA-0, PET-MAD, PET-OMat and PET-OMATPES, relaxation in each (24 atoms): 87 s on 4 vCPUs (AMD EPYC)", "time_is_shared_with": ["PET-MAD", "PET-OMat", "MACE-MPA-0"]}], "the local density approximation": [{"method": "LDA", "program": "our DFT code", "values": {"volume": 10.7, "a": 4.503, "c": 6.33}, "minus_measured": {"volume": -1.31, "a": -0.181, "c": -0.241}, "volume_above_measured_percent": -10.9, "vCPU_hours": 0.022, "longest_run": "Our DFT code, LDA relaxation (12 atoms, 64 k-points, 6 steps): 4 s on 4 vCPUs (AMD EPYC)"}], "GGAs": [{"method": "AM05", "program": "VASP 6.6.1", "values": {"volume": 12.42, "a": 4.733, "c": 6.654}, "minus_measured": {"volume": 0.41, "a": 0.049, "c": 0.083}, "volume_above_measured_percent": 3.4}, {"method": "BLYP", "program": "our DFT code", "values": {"volume": 13.14, "a": 4.828, "c": 6.765}, "minus_measured": {"volume": 1.13, "a": 0.144, "c": 0.194}, "volume_above_measured_percent": 9.4, "vCPU_hours": 0.024, "longest_run": "Our DFT code, BLYP relaxation (12 atoms, 64 k-points, 6 steps): 4 s on 4 vCPUs (AMD EPYC)"}, {"method": "PBE", "program": "VASP 6.6.1", "values": {"volume": 12.54, "a": 4.751, "c": 6.669}, "minus_measured": {"volume": 0.53, "a": 0.067, "c": 0.098}, "volume_above_measured_percent": 4.4}, {"method": "PBE", "program": "our DFT code", "values": {"volume": 12.56, "a": 4.752, "c": 6.672}, "minus_measured": {"volume": 0.55, "a": 0.068, "c": 0.101}, "volume_above_measured_percent": 4.5, "vCPU_hours": 0.023, "longest_run": "Our DFT code, PBE relaxation (12 atoms, 64 k-points, 6 steps): 4 s on 4 vCPUs (AMD EPYC)"}, {"method": "PBEsol", "program": "our DFT code", "values": {"volume": 11.68, "a": 4.636, "c": 6.519}, "minus_measured": {"volume": -0.33, "a": -0.048, "c": -0.052}, "volume_above_measured_percent": -2.8, "vCPU_hours": 0.022, "longest_run": "Our DFT code, PBEsol relaxation (12 atoms, 64 k-points, 6 steps): 4 s on 4 vCPUs (AMD EPYC)"}, {"method": "PBEsol", "program": "VASP 6.6.1", "values": {"volume": 11.67, "a": 4.636, "c": 6.517}, "minus_measured": {"volume": -0.34, "a": -0.048, "c": -0.054}, "volume_above_measured_percent": -2.9}, {"method": "revPBE", "program": "our DFT code", "values": {"volume": 13.8, "a": 4.907, "c": 6.877}, "minus_measured": {"volume": 1.79, "a": 0.223, "c": 0.306}, "volume_above_measured_percent": 14.9, "vCPU_hours": 0.027, "longest_run": "Our DFT code, revPBE relaxation (12 atoms, 64 k-points, 7 steps): 5 s on 4 vCPUs (AMD EPYC)"}, {"method": "RPBE", "program": "our DFT code", "values": {"volume": 14.01, "a": 4.934, "c": 6.907}, "minus_measured": {"volume": 2.0, "a": 0.25, "c": 0.336}, "volume_above_measured_percent": 16.6, "vCPU_hours": 0.027, "longest_run": "Our DFT code, RPBE relaxation (12 atoms, 64 k-points, 7 steps): 5 s on 4 vCPUs (AMD EPYC)"}], "GGAs with dispersion forces": [{"method": "BEEF-vdW", "program": "VASP 6.6.1", "values": {"volume": 12.94, "a": 4.808, "c": 6.716}, "minus_measured": {"volume": 0.93, "a": 0.124, "c": 0.145}, "volume_above_measured_percent": 7.7}, {"method": "optB86b-vdW", "program": "VASP 6.6.1", "values": {"volume": 11.76, "a": 4.653, "c": 6.518}, "minus_measured": {"volume": -0.25, "a": -0.031, "c": -0.053}, "volume_above_measured_percent": -2.1}, {"method": "optB88-vdW", "program": "VASP 6.6.1", "values": {"volume": 11.71, "a": 4.646, "c": 6.508}, "minus_measured": {"volume": -0.3, "a": -0.038, "c": -0.063}, "volume_above_measured_percent": -2.6}, {"method": "PBE+D3", "program": "our DFT code", "values": {"volume": 11.69, "a": 4.639, "c": 6.516}, "minus_measured": {"volume": -0.32, "a": -0.045, "c": -0.055}, "volume_above_measured_percent": -2.7, "vCPU_hours": 0.022, "longest_run": "Our DFT code, PBE+D3 relaxation (12 atoms, 64 k-points, 6 steps): 4 s on 4 vCPUs (AMD EPYC)"}, {"method": "rev-vdW-DF2", "program": "VASP 6.6.1", "values": {"volume": 11.79, "a": 4.656, "c": 6.523}, "minus_measured": {"volume": -0.22, "a": -0.028, "c": -0.048}, "volume_above_measured_percent": -1.9}, {"method": "revPBE+D3", "program": "our DFT code", "values": {"volume": 11.93, "a": 4.67, "c": 6.564}, "minus_measured": {"volume": -0.08, "a": -0.014, "c": -0.007}, "volume_above_measured_percent": -0.7, "vCPU_hours": 0.024, "longest_run": "Our DFT code, revPBE+D3 relaxation (12 atoms, 64 k-points, 5 steps): 4 s on 4 vCPUs (AMD EPYC)"}, {"method": "rVV10", "program": "VASP 6.6.1", "values": {"volume": 11.61, "a": 4.63, "c": 6.497}, "minus_measured": {"volume": -0.4, "a": -0.054, "c": -0.074}, "volume_above_measured_percent": -3.4}, {"method": "vdW-DF-cx", "program": "VASP 6.6.1", "values": {"volume": 12.06, "a": 4.691, "c": 6.576}, "minus_measured": {"volume": 0.05, "a": 0.007, "c": 0.005}, "volume_above_measured_percent": 0.4}, {"method": "vdW-DF2", "program": "VASP 6.6.1", "values": {"volume": 12.2, "a": 4.713, "c": 6.59}, "minus_measured": {"volume": 0.19, "a": 0.029, "c": 0.019}, "volume_above_measured_percent": 1.5}, {"method": "vdW-DF3-opt2", "program": "VASP 6.6.1", "values": {"volume": 11.54, "a": 4.623, "c": 6.478}, "minus_measured": {"volume": -0.47, "a": -0.061, "c": -0.093}, "volume_above_measured_percent": -4.0}], "meta-GGAs": [{"method": "LAK", "program": "VASP 6.6.1", "values": {"volume": 11.63, "a": 4.635, "c": 6.495}, "minus_measured": {"volume": -0.38, "a": -0.049, "c": -0.076}, "volume_above_measured_percent": -3.2}, {"method": "MS2", "program": "VASP 6.6.1", "values": {"volume": 11.96, "a": 4.679, "c": 6.557}, "minus_measured": {"volume": -0.05, "a": -0.005, "c": -0.014}, "volume_above_measured_percent": -0.4}, {"method": "revTPSS", "program": "VASP 6.6.1", "values": {"volume": 12.26, "a": 4.714, "c": 6.619}, "minus_measured": {"volume": 0.25, "a": 0.03, "c": 0.048}, "volume_above_measured_percent": 2.0}, {"method": "r²SCAN", "program": "our DFT code", "values": {"volume": 11.95, "a": 4.676, "c": 6.555}, "minus_measured": {"volume": -0.06, "a": -0.008, "c": -0.016}, "volume_above_measured_percent": -0.6, "vCPU_hours": 0.024, "longest_run": "Our DFT code, r²SCAN single point (12 atoms, 64 k-points, spin-polarised): 4 s on 4 vCPUs (AMD EPYC)"}, {"method": "r²SCAN", "program": "VASP 6.6.1", "values": {"volume": 11.95, "a": 4.676, "c": 6.556}, "minus_measured": {"volume": -0.06, "a": -0.008, "c": -0.015}, "volume_above_measured_percent": -0.5}, {"method": "r²SCAN", "program": "ABINIT 10.8.3", "values": {"volume": 12.01, "a": 4.684, "c": 6.568}, "minus_measured": {"volume": 0.0, "a": 0.0, "c": -0.003}, "volume_above_measured_percent": 0.0}, {"method": "r²SCAN+D3", "program": "our DFT code", "values": {"volume": 11.58, "a": 4.627, "c": 6.489}, "minus_measured": {"volume": -0.43, "a": -0.057, "c": -0.082}, "volume_above_measured_percent": -3.6, "vCPU_hours": 0.027, "longest_run": "Our DFT code, r²SCAN+D3 relaxation (12 atoms, 64 k-points, 6 steps): 5 s on 4 vCPUs (AMD EPYC)"}, {"method": "r²SCAN+D4", "program": "our DFT code", "values": {"volume": 11.74, "a": 4.649, "c": 6.518}, "minus_measured": {"volume": -0.27, "a": -0.035, "c": -0.053}, "volume_above_measured_percent": -2.3, "vCPU_hours": 0.026, "longest_run": "Our DFT code, r²SCAN+D4 relaxation (12 atoms, 64 k-points, 5 steps): 5 s on 4 vCPUs (AMD EPYC)"}, {"method": "r²SCAN+rVV10", "program": "our DFT code", "values": {"volume": 11.62, "a": 4.633, "c": 6.495}, "minus_measured": {"volume": -0.39, "a": -0.051, "c": -0.076}, "volume_above_measured_percent": -3.3, "vCPU_hours": 0.026, "longest_run": "Our DFT code, r²SCAN+rVV10 relaxation (12 atoms, 64 k-points, 6 steps): 5 s on 4 vCPUs (AMD EPYC)"}, {"method": "SCAN", "program": "VASP 6.6.1", "values": {"volume": 11.75, "a": 4.65, "c": 6.518}, "minus_measured": {"volume": -0.26, "a": -0.034, "c": -0.053}, "volume_above_measured_percent": -2.2}], "hybrid functionals": [{"method": "B3LYP", "program": "our DFT code", "values": {"volume": 12.64, "a": 4.765, "c": 6.679}, "minus_measured": {"volume": 0.63, "a": 0.081, "c": 0.108}, "volume_above_measured_percent": 5.2, "vCPU_hours": 0.34, "longest_run": "Our DFT code, B3LYP relaxation (12 atoms, 32 k-points, 5 steps): 45 s on 16 vCPUs (Intel Xeon)"}, {"method": "HSE06", "program": "our DFT code", "values": {"volume": 12.32, "a": 4.724, "c": 6.625}, "minus_measured": {"volume": 0.31, "a": 0.04, "c": 0.054}, "volume_above_measured_percent": 2.5, "vCPU_hours": 0.19, "longest_run": "Our DFT code, HSE06 relaxation (12 atoms, 32 k-points, 6 steps): 29 s on 16 vCPUs (Intel Xeon)"}, {"method": "HSE06", "program": "VASP 6.6.1", "values": {"volume": 12.32, "a": 4.723, "c": 6.626}, "minus_measured": {"volume": 0.31, "a": 0.039, "c": 0.055}, "volume_above_measured_percent": 2.5}, {"method": "HSE06+D3", "program": "our DFT code", "values": {"volume": 11.38, "a": 4.598, "c": 6.458}, "minus_measured": {"volume": -0.63, "a": -0.086, "c": -0.113}, "volume_above_measured_percent": -5.3, "vCPU_hours": 0.23, "longest_run": "Our DFT code, HSE06+D3 relaxation (12 atoms, 32 k-points, 6 steps): 29 s on 16 vCPUs (Intel Xeon)"}, {"method": "HSEsol", "program": "our DFT code", "values": {"volume": 11.67, "a": 4.638, "c": 6.511}, "minus_measured": {"volume": -0.34, "a": -0.046, "c": -0.06}, "volume_above_measured_percent": -2.9, "vCPU_hours": 0.15, "longest_run": "Our DFT code, HSEsol relaxation (12 atoms, 32 k-points, 3 steps): 14 s on 16 vCPUs (AMD EPYC)"}, {"method": "PBE0", "program": "our DFT code", "values": {"volume": 12.3, "a": 4.725, "c": 6.613}, "minus_measured": {"volume": 0.29, "a": 0.041, "c": 0.042}, "volume_above_measured_percent": 2.4, "vCPU_hours": 0.11, "longest_run": "Our DFT code, PBE0 relaxation (12 atoms, 32 k-points, 6 steps): 11 s on 16 vCPUs (AMD EPYC)"}, {"method": "r²SCAN0", "program": "our DFT code", "values": {"volume": 11.91, "a": 4.671, "c": 6.549}, "minus_measured": {"volume": -0.1, "a": -0.013, "c": -0.022}, "volume_above_measured_percent": -0.9, "vCPU_hours": 0.14, "longest_run": "Our DFT code, r²SCAN0 relaxation (12 atoms, 32 k-points, 4 steps): 16 s on 16 vCPUs (Intel Xeon)"}, {"method": "r²SCANh", "program": "our DFT code", "values": {"volume": 11.93, "a": 4.675, "c": 6.553}, "minus_measured": {"volume": -0.08, "a": -0.009, "c": -0.018}, "volume_above_measured_percent": -0.7, "vCPU_hours": 0.14, "longest_run": "Our DFT code, r²SCANh single point with band energies (12 atoms, 32 k-points, bands at 2 k-points): 15 s on 16 vCPUs (Intel Xeon)"}]}, "without_a_value": [{"methods": ["r²SCAN-L in VASP"], "why": "Our set-up doesn't run it."}, {"methods": ["OFR2 in VASP"], "why": "Our set-up doesn't run it."}]}